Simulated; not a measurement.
{"formula": "GaN", "space_group": "P6_3mc", "property": "stiffness", "units": {"bulk modulus": "GPa", "isotropic shear modulus": "GPa", "elastic constant C₁₁": "GPa", "elastic constant C₁₂": "GPa", "elastic constant C₁₃": "GPa", "elastic constant C₃₃": "GPa", "elastic constant C₄₄": "GPa", "elastic constant C₆₆": "GPa"}, "notes": ["Crystals usually soften as they warm, so a modulus that is measured at room temperature tends to lie below the true one at 0 K.", "The starting structure is a calculated one from the Materials Project, with 4 atoms in the primitive cell.", "A method without structure_from relaxed the crystal itself. Its time sums all of its runs on this crystal, with any search of magnetic orders. A method with structure_from starts from that ground state, whose runs its time leaves out, and so does one with relaxed_again_from, which then relaxes the crystal by its own method. Runs on elements and free atoms, which many crystals share, are mostly left out too. Machines differ, so like runs' times can differ severalfold. K-points are counted before symmetry."], "measured": [{"quantity": "bulk modulus", "value": 210, "conditions": "from the elastic constants", "source": "quoted by Toher et al., arXiv:1611.05714, 2016"}, {"quantity": "isotropic shear modulus", "value": 123, "conditions": "from the elastic constants", "source": "quoted by Toher et al., arXiv:1611.05714, 2016"}, {"quantity": "isotropic Poisson's ratio", "value": 0.255, "conditions": "from the elastic constants", "source": "quoted by Toher et al., arXiv:1611.05714, 2016"}, {"quantity": "elastic constant C₁₁", "value": 390, "conditions": "at room temperature, on a single crystal", "source": "quoted by Yousefpour and Bhattacharya, arXiv:2612.09144, 2026"}, {"quantity": "elastic constant C₁₂", "value": 145, "conditions": "at room temperature, on a single crystal", "source": "quoted by Yousefpour and Bhattacharya, arXiv:2612.09144, 2026"}, {"quantity": "elastic constant C₁₃", "value": 106, "conditions": "at room temperature, on a single crystal", "source": "quoted by Yousefpour and Bhattacharya, arXiv:2612.09144, 2026"}, {"quantity": "elastic constant C₃₃", "value": 398, "conditions": "at room temperature, on a single crystal", "source": "quoted by Yousefpour and Bhattacharya, arXiv:2612.09144, 2026"}, {"quantity": "elastic constant C₄₄", "value": 105, "conditions": "at room temperature, on a single crystal", "source": "quoted by Yousefpour and Bhattacharya, arXiv:2612.09144, 2026"}, {"quantity": "elastic constant C₆₆", "value": 123, "conditions": "give or take 10", "source": "quoted by Qin et al., Materials, 2017"}], "calculated": {"learned potentials": [{"method": "PET-MAD, Reuss's bound at 300 K, on a structure that the potential relaxed and DFT didn't", "program": "the learned potential PET-MAD", "relaxed_again_from": "r²SCAN", "calculation": "quasi-harmonic phonons in a learned potential", "values": {"bulk modulus": 183}, "details": {"bulk modulus": "and 188.8 at 0 K without vibrations"}, "minus_measured": {"bulk modulus": -27}, "vCPU_hours": 0.1, "longest_run": "The learned potential PET-MAD, relaxation, and quasi-harmonic phonons in supercells (4-atom unit cell): 80 s on 4 vCPUs (AMD EPYC)"}, {"method": "PET-OMAD, Reuss's bound at 300 K, on a structure that the potential relaxed and DFT didn't", "program": "the learned potential PET-OMAD", "relaxed_again_from": "r²SCAN", "calculation": "quasi-harmonic phonons in a learned potential", "values": {"bulk modulus": 172}, "details": {"bulk modulus": "and 180.4 at 0 K without vibrations"}, "minus_measured": {"bulk modulus": -38}, "vCPU_hours": 0.077, "longest_run": "The learned potential PET-OMAD, relaxation, and quasi-harmonic phonons in supercells (4-atom unit cell): 58 s on 4 vCPUs (AMD EPYC)"}, {"method": "PET-OMat, Reuss's bound at 300 K, on a structure that the potential relaxed and DFT didn't", "program": "the learned potential PET-OMat", "relaxed_again_from": "r²SCAN", "calculation": "quasi-harmonic phonons in a learned potential", "values": {"bulk modulus": 165}, "details": {"bulk modulus": "and 169.2 at 0 K without vibrations"}, "minus_measured": {"bulk modulus": -45}, "vCPU_hours": 0.076, "longest_run": "The learned potential PET-OMat, relaxation, and quasi-harmonic phonons in supercells (4-atom unit cell): 56 s on 4 vCPUs (AMD EPYC)"}], "the local density approximation": [{"method": "LDA", "program": "our DFT code", "structure_from": "LDA", "calculation": "small strains", "values": {"bulk modulus": 203, "isotropic shear modulus": 114, "isotropic Poisson's ratio": 0.264, "elastic constant C₁₁": 368, "elastic constant C₁₂": 139, "elastic constant C₁₃": 101, "elastic constant C₃₃": 410, "elastic constant C₄₄": 96.7, "elastic constant C₆₆": 115}, "minus_measured": {"bulk modulus": -7, "isotropic shear modulus": -9, "isotropic Poisson's ratio": 0.009, "elastic constant C₁₁": -22, "elastic constant C₁₂": -6, "elastic constant C₁₃": -5, "elastic constant C₃₃": 12, "elastic constant C₄₄": -8.3, "elastic constant C₆₆": -8}, "vCPU_hours": 0.024, "longest_run": "Our DFT code, LDA relaxation in a fixed cell for the elastic constants (4 atoms, 486 k-points, 3 steps): 8 s on 4 vCPUs (Intel Xeon)"}], "GGAs": [{"method": "AM05", "program": "VASP 6.6.1", "structure_from": "AM05", "calculation": "small strains", "values": {"bulk modulus": 186, "isotropic shear modulus": 108, "isotropic Poisson's ratio": 0.256, "elastic constant C₁₁": 344, "elastic constant C₁₂": 125, "elastic constant C₁₃": 89.9, "elastic constant C₃₃": 376, "elastic constant C₄₄": 92.6, "elastic constant C₆₆": 109}, "minus_measured": {"bulk modulus": -24, "isotropic shear modulus": -15, "isotropic Poisson's ratio": 0.001, "elastic constant C₁₁": -46, "elastic constant C₁₂": -20, "elastic constant C₁₃": -16.1, "elastic constant C₃₃": -22, "elastic constant C₄₄": -12.4, "elastic constant C₆₆": -14}}, {"method": "BLYP", "program": "our DFT code", "structure_from": "BLYP", "calculation": "small strains", "values": {"bulk modulus": 156, "isotropic shear modulus": 105, "isotropic Poisson's ratio": 0.226, "elastic constant C₁₁": 309, "elastic constant C₁₂": 95.9, "elastic constant C₁₃": 64.5, "elastic constant C₃₃": 339, "elastic constant C₄₄": 90.3, "elastic constant C₆₆": 107}, "minus_measured": {"bulk modulus": -54, "isotropic shear modulus": -18, "isotropic Poisson's ratio": -0.029, "elastic constant C₁₁": -81, "elastic constant C₁₂": -49.1, "elastic constant C₁₃": -41.5, "elastic constant C₃₃": -59, "elastic constant C₄₄": -14.7, "elastic constant C₆₆": -16}, "vCPU_hours": 0.036, "longest_run": "Our DFT code, BLYP relaxation in a fixed cell for the elastic constants (4 atoms, 486 k-points, 4 steps): 12 s on 4 vCPUs (Intel Xeon)"}, {"method": "PBE", "program": "our DFT code", "structure_from": "PBE", "calculation": "small strains", "values": {"bulk modulus": 173, "isotropic shear modulus": 104, "isotropic Poisson's ratio": 0.248, "elastic constant C₁₁": 324, "elastic constant C₁₂": 113, "elastic constant C₁₃": 80.3, "elastic constant C₃₃": 357, "elastic constant C₄₄": 89.4, "elastic constant C₆₆": 106}, "minus_measured": {"bulk modulus": -37, "isotropic shear modulus": -19, "isotropic Poisson's ratio": -0.007, "elastic constant C₁₁": -66, "elastic constant C₁₂": -32, "elastic constant C₁₃": -25.7, "elastic constant C₃₃": -41, "elastic constant C₄₄": -15.6, "elastic constant C₆₆": -17}, "vCPU_hours": 0.038, "longest_run": "Our DFT code, PBE relaxation in a fixed cell for the elastic constants (4 atoms, 486 k-points, 3 steps): 9 s on 4 vCPUs (Intel Xeon)"}, {"method": "PBEsol", "program": "our DFT code", "structure_from": "PBEsol", "calculation": "small strains", "values": {"bulk modulus": 189, "isotropic shear modulus": 107, "isotropic Poisson's ratio": 0.261, "elastic constant C₁₁": 345, "elastic constant C₁₂": 128, "elastic constant C₁₃": 93.0, "elastic constant C₃₃": 382, "elastic constant C₄₄": 91.5, "elastic constant C₆₆": 108}, "minus_measured": {"bulk modulus": -21, "isotropic shear modulus": -16, "isotropic Poisson's ratio": 0.006, "elastic constant C₁₁": -45, "elastic constant C₁₂": -17, "elastic constant C₁₃": -13.0, "elastic constant C₃₃": -16, "elastic constant C₄₄": -13.5, "elastic constant C₆₆": -15}, "vCPU_hours": 0.043, "longest_run": "Our DFT code, PBEsol relaxation in a fixed cell for the elastic constants (4 atoms, 486 k-points, 3 steps): 20 s on 4 vCPUs (Intel Xeon)"}, {"method": "PBEsol, Reuss's bound at 300 K, on the crystal relaxed again in that", "program": "Our DFT code; the learned potential PET-OMAD; the learned potential PET-MAD; the learned potential PET-OMat", "relaxed_again_from": "r²SCAN", "calculation": "quasi-harmonic phonons", "notes": ["Learned potentials only chose its wavevectors and screened its stability."], "values": {"bulk modulus": 183}, "details": {"bulk modulus": "and 188.9 at 0 K without vibrations"}, "minus_measured": {"bulk modulus": -27}, "vCPU_hours": 1.0, "longest_run": "Our DFT code, PBEsol single point (16 atoms, 140 k-points): 35 s on 4 vCPUs (Intel Xeon)"}, {"method": "revPBE", "program": "our DFT code", "structure_from": "revPBE", "calculation": "small strains", "values": {"bulk modulus": 164, "isotropic shear modulus": 102, "isotropic Poisson's ratio": 0.243, "elastic constant C₁₁": 312, "elastic constant C₁₂": 106, "elastic constant C₁₃": 74.6, "elastic constant C₃₃": 342, "elastic constant C₄₄": 87.6, "elastic constant C₆₆": 103}, "minus_measured": {"bulk modulus": -46, "isotropic shear modulus": -21, "isotropic Poisson's ratio": -0.012, "elastic constant C₁₁": -78, "elastic constant C₁₂": -39, "elastic constant C₁₃": -31.4, "elastic constant C₃₃": -56, "elastic constant C₄₄": -17.4, "elastic constant C₆₆": -20}, "vCPU_hours": 0.034, "longest_run": "Our DFT code, revPBE relaxation in a fixed cell for the elastic constants (4 atoms, 486 k-points, 4 steps): 12 s on 4 vCPUs (Intel Xeon)"}, {"method": "RPBE", "program": "our DFT code", "structure_from": "RPBE", "calculation": "small strains", "values": {"bulk modulus": 161, "isotropic shear modulus": 101, "isotropic Poisson's ratio": 0.241, "elastic constant C₁₁": 308, "elastic constant C₁₂": 103, "elastic constant C₁₃": 72.5, "elastic constant C₃₃": 337, "elastic constant C₄₄": 87.0, "elastic constant C₆₆": 102}, "minus_measured": {"bulk modulus": -49, "isotropic shear modulus": -22, "isotropic Poisson's ratio": -0.014, "elastic constant C₁₁": -82, "elastic constant C₁₂": -42, "elastic constant C₁₃": -33.5, "elastic constant C₃₃": -61, "elastic constant C₄₄": -18.0, "elastic constant C₆₆": -21}, "vCPU_hours": 0.037, "longest_run": "Our DFT code, RPBE relaxation in a fixed cell for the elastic constants (4 atoms, 486 k-points, 4 steps): 12 s on 4 vCPUs (Intel Xeon)"}], "GGAs with dispersion forces": [{"method": "BEEF-vdW", "program": "VASP 6.6.1", "structure_from": "BEEF-vdW", "calculation": "small strains", "values": {"bulk modulus": 164, "isotropic shear modulus": 104, "isotropic Poisson's ratio": 0.238, "elastic constant C₁₁": 317, "elastic constant C₁₂": 106, "elastic constant C₁₃": 72.2, "elastic constant C₃₃": 346, "elastic constant C₄₄": 89.4, "elastic constant C₆₆": 106}, "minus_measured": {"bulk modulus": -46, "isotropic shear modulus": -19, "isotropic Poisson's ratio": -0.017, "elastic constant C₁₁": -73, "elastic constant C₁₂": -39, "elastic constant C₁₃": -33.8, "elastic constant C₃₃": -52, "elastic constant C₄₄": -15.6, "elastic constant C₆₆": -17}}, {"method": "optB86b-vdW", "program": "VASP 6.6.1", "structure_from": "optB86b-vdW", "calculation": "small strains", "values": {"bulk modulus": 180, "isotropic shear modulus": 105, "isotropic Poisson's ratio": 0.256, "elastic constant C₁₁": 333, "elastic constant C₁₂": 121, "elastic constant C₁₃": 85.5, "elastic constant C₃₃": 367, "elastic constant C₄₄": 89.3, "elastic constant C₆₆": 106}, "minus_measured": {"bulk modulus": -30, "isotropic shear modulus": -18, "isotropic Poisson's ratio": 0.001, "elastic constant C₁₁": -57, "elastic constant C₁₂": -24, "elastic constant C₁₃": -20.5, "elastic constant C₃₃": -31, "elastic constant C₄₄": -15.7, "elastic constant C₆₆": -17}}, {"method": "optB88-vdW", "program": "VASP 6.6.1", "structure_from": "optB88-vdW", "calculation": "small strains", "values": {"bulk modulus": 174, "isotropic shear modulus": 105, "isotropic Poisson's ratio": 0.248, "elastic constant C₁₁": 327, "elastic constant C₁₂": 114, "elastic constant C₁₃": 79.6, "elastic constant C₃₃": 361, "elastic constant C₄₄": 89.6, "elastic constant C₆₆": 106}, "minus_measured": {"bulk modulus": -36, "isotropic shear modulus": -18, "isotropic Poisson's ratio": -0.007, "elastic constant C₁₁": -63, "elastic constant C₁₂": -31, "elastic constant C₁₃": -26.4, "elastic constant C₃₃": -37, "elastic constant C₄₄": -15.4, "elastic constant C₆₆": -17}}, {"method": "PBE+D3", "program": "our DFT code", "structure_from": "PBE+D3", "calculation": "small strains", "values": {"bulk modulus": 181, "isotropic shear modulus": 105, "isotropic Poisson's ratio": 0.257, "elastic constant C₁₁": 334, "elastic constant C₁₂": 122, "elastic constant C₁₃": 87.0, "elastic constant C₃₃": 370, "elastic constant C₄₄": 89.8, "elastic constant C₆₆": 106}, "minus_measured": {"bulk modulus": -29, "isotropic shear modulus": -18, "isotropic Poisson's ratio": 0.002, "elastic constant C₁₁": -56, "elastic constant C₁₂": -23, "elastic constant C₁₃": -19.0, "elastic constant C₃₃": -28, "elastic constant C₄₄": -15.2, "elastic constant C₆₆": -17}, "vCPU_hours": 0.028, "longest_run": "Our DFT code, PBE+D3 relaxation in a fixed cell for the elastic constants (4 atoms, 486 k-points, 3 steps): 9 s on 4 vCPUs (Intel Xeon)"}, {"method": "rev-vdW-DF2", "program": "VASP 6.6.1", "structure_from": "rev-vdW-DF2", "calculation": "small strains", "values": {"bulk modulus": 177, "isotropic shear modulus": 105, "isotropic Poisson's ratio": 0.252, "elastic constant C₁₁": 331, "elastic constant C₁₂": 118, "elastic constant C₁₃": 83.0, "elastic constant C₃₃": 365, "elastic constant C₄₄": 89.6, "elastic constant C₆₆": 106}, "minus_measured": {"bulk modulus": -33, "isotropic shear modulus": -18, "isotropic Poisson's ratio": -0.003, "elastic constant C₁₁": -59, "elastic constant C₁₂": -27, "elastic constant C₁₃": -23.0, "elastic constant C₃₃": -33, "elastic constant C₄₄": -15.4, "elastic constant C₆₆": -17}}, {"method": "revPBE+D3", "program": "our DFT code", "structure_from": "revPBE+D3", "calculation": "small strains", "values": {"bulk modulus": 181, "isotropic shear modulus": 104, "isotropic Poisson's ratio": 0.26, "elastic constant C₁₁": 332, "elastic constant C₁₂": 123, "elastic constant C₁₃": 87.5, "elastic constant C₃₃": 368, "elastic constant C₄₄": 88.3, "elastic constant C₆₆": 104}, "minus_measured": {"bulk modulus": -29, "isotropic shear modulus": -19, "isotropic Poisson's ratio": 0.005, "elastic constant C₁₁": -58, "elastic constant C₁₂": -22, "elastic constant C₁₃": -18.5, "elastic constant C₃₃": -30, "elastic constant C₄₄": -16.7, "elastic constant C₆₆": -19}, "vCPU_hours": 0.024, "longest_run": "Our DFT code, revPBE+D3 relaxation in a fixed cell for the elastic constants (4 atoms, 486 k-points, 3 steps): 8 s on 4 vCPUs (Intel Xeon)"}, {"method": "rVV10", "program": "VASP 6.6.1", "structure_from": "rVV10", "calculation": "small strains", "values": {"bulk modulus": 166, "isotropic shear modulus": 103, "isotropic Poisson's ratio": 0.243, "elastic constant C₁₁": 317, "elastic constant C₁₂": 108, "elastic constant C₁₃": 73.5, "elastic constant C₃₃": 348, "elastic constant C₄₄": 87.4, "elastic constant C₆₆": 104}, "minus_measured": {"bulk modulus": -44, "isotropic shear modulus": -20, "isotropic Poisson's ratio": -0.012, "elastic constant C₁₁": -73, "elastic constant C₁₂": -37, "elastic constant C₁₃": -32.5, "elastic constant C₃₃": -50, "elastic constant C₄₄": -17.6, "elastic constant C₆₆": -19}}, {"method": "vdW-DF-cx", "program": "VASP 6.6.1", "structure_from": "vdW-DF-cx", "calculation": "small strains", "values": {"bulk modulus": 184, "isotropic shear modulus": 105, "isotropic Poisson's ratio": 0.26, "elastic constant C₁₁": 337, "elastic constant C₁₂": 125, "elastic constant C₁₃": 89.6, "elastic constant C₃₃": 373, "elastic constant C₄₄": 89.3, "elastic constant C₆₆": 106}, "minus_measured": {"bulk modulus": -26, "isotropic shear modulus": -18, "isotropic Poisson's ratio": 0.005, "elastic constant C₁₁": -53, "elastic constant C₁₂": -20, "elastic constant C₁₃": -16.4, "elastic constant C₃₃": -25, "elastic constant C₄₄": -15.7, "elastic constant C₆₆": -17}}, {"method": "vdW-DF2", "program": "VASP 6.6.1", "structure_from": "vdW-DF2", "calculation": "small strains", "values": {"bulk modulus": 145, "isotropic shear modulus": 99.8, "isotropic Poisson's ratio": 0.219, "elastic constant C₁₁": 291, "elastic constant C₁₂": 87.4, "elastic constant C₁₃": 55.9, "elastic constant C₃₃": 321, "elastic constant C₄₄": 84.8, "elastic constant C₆₆": 102}, "minus_measured": {"bulk modulus": -65, "isotropic shear modulus": -23.2, "isotropic Poisson's ratio": -0.036, "elastic constant C₁₁": -99, "elastic constant C₁₂": -57.6, "elastic constant C₁₃": -50.1, "elastic constant C₃₃": -77, "elastic constant C₄₄": -20.2, "elastic constant C₆₆": -21}}, {"method": "vdW-DF3-opt2", "program": "VASP 6.6.1", "structure_from": "vdW-DF3-opt2", "calculation": "small strains", "values": {"bulk modulus": 179, "isotropic shear modulus": 106, "isotropic Poisson's ratio": 0.254, "elastic constant C₁₁": 334, "elastic constant C₁₂": 120, "elastic constant C₁₃": 84.4, "elastic constant C₃₃": 368, "elastic constant C₄₄": 89.9, "elastic constant C₆₆": 107}, "minus_measured": {"bulk modulus": -31, "isotropic shear modulus": -17, "isotropic Poisson's ratio": -0.001, "elastic constant C₁₁": -56, "elastic constant C₁₂": -25, "elastic constant C₁₃": -21.6, "elastic constant C₃₃": -30, "elastic constant C₄₄": -15.1, "elastic constant C₆₆": -16}}], "meta-GGAs": [{"method": "LAK", "program": "VASP 6.6.1", "structure_from": "LAK", "calculation": "small strains", "values": {"bulk modulus": 182, "isotropic shear modulus": 118, "isotropic Poisson's ratio": 0.234, "elastic constant C₁₁": 359, "elastic constant C₁₂": 115, "elastic constant C₁₃": 75.2, "elastic constant C₃₃": 391, "elastic constant C₄₄": 97.5, "elastic constant C₆₆": 122}, "minus_measured": {"bulk modulus": -28, "isotropic shear modulus": -5, "isotropic Poisson's ratio": -0.021, "elastic constant C₁₁": -31, "elastic constant C₁₂": -30, "elastic constant C₁₃": -30.8, "elastic constant C₃₃": -7, "elastic constant C₄₄": -7.5, "elastic constant C₆₆": -1}}, {"method": "MS2", "program": "VASP 6.6.1", "structure_from": "MS2", "calculation": "small strains", "values": {"bulk modulus": 192, "isotropic shear modulus": 107, "isotropic Poisson's ratio": 0.266, "elastic constant C₁₁": 349, "elastic constant C₁₂": 132, "elastic constant C₁₃": 97.1, "elastic constant C₃₃": 378, "elastic constant C₄₄": 90.8, "elastic constant C₆₆": 108}, "minus_measured": {"bulk modulus": -18, "isotropic shear modulus": -16, "isotropic Poisson's ratio": 0.011, "elastic constant C₁₁": -41, "elastic constant C₁₂": -13, "elastic constant C₁₃": -8.9, "elastic constant C₃₃": -20, "elastic constant C₄₄": -14.2, "elastic constant C₆₆": -15}}, {"method": "OFR2", "program": "VASP 6.6.1", "structure_from": "OFR2", "calculation": "small strains", "values": {"bulk modulus": 187, "isotropic shear modulus": 106, "isotropic Poisson's ratio": 0.261, "elastic constant C₁₁": 342, "elastic constant C₁₂": 128, "elastic constant C₁₃": 90.5, "elastic constant C₃₃": 379, "elastic constant C₄₄": 90.5, "elastic constant C₆₆": 107}, "minus_measured": {"bulk modulus": -23, "isotropic shear modulus": -17, "isotropic Poisson's ratio": 0.006, "elastic constant C₁₁": -48, "elastic constant C₁₂": -17, "elastic constant C₁₃": -15.5, "elastic constant C₃₃": -19, "elastic constant C₄₄": -14.5, "elastic constant C₆₆": -16}}, {"method": "revTPSS", "program": "VASP 6.6.1", "structure_from": "revTPSS", "calculation": "small strains", "values": {"bulk modulus": 183, "isotropic shear modulus": 98.4, "isotropic Poisson's ratio": 0.272, "elastic constant C₁₁": 326, "elastic constant C₁₂": 127, "elastic constant C₁₃": 94.3, "elastic constant C₃₃": 360, "elastic constant C₄₄": 83.8, "elastic constant C₆₆": 99.3}, "minus_measured": {"bulk modulus": -27, "isotropic shear modulus": -24.6, "isotropic Poisson's ratio": 0.017, "elastic constant C₁₁": -64, "elastic constant C₁₂": -18, "elastic constant C₁₃": -11.7, "elastic constant C₃₃": -38, "elastic constant C₄₄": -21.2, "elastic constant C₆₆": -23.7}}, {"method": "r²SCAN", "program": "our DFT code", "structure_from": "r²SCAN", "calculation": "small strains", "values": {"bulk modulus": 197, "isotropic shear modulus": 114, "isotropic Poisson's ratio": 0.257, "elastic constant C₁₁": 363, "elastic constant C₁₂": 133, "elastic constant C₁₃": 95.0, "elastic constant C₃₃": 400, "elastic constant C₄₄": 98.0, "elastic constant C₆₆": 115}, "minus_measured": {"bulk modulus": -13, "isotropic shear modulus": -9, "isotropic Poisson's ratio": 0.002, "elastic constant C₁₁": -27, "elastic constant C₁₂": -12, "elastic constant C₁₃": -11.0, "elastic constant C₃₃": 2, "elastic constant C₄₄": -7.0, "elastic constant C₆₆": -8}, "vCPU_hours": 0.063, "longest_run": "Our DFT code, r²SCAN relaxation in a fixed cell for the elastic constants (4 atoms, 486 k-points, 3 steps): 21 s on 4 vCPUs (Intel Xeon)"}, {"method": "r²SCAN", "program": "VASP 6.6.1", "structure_from": "r²SCAN", "calculation": "small strains", "values": {"bulk modulus": 189, "isotropic shear modulus": 112, "isotropic Poisson's ratio": 0.253, "elastic constant C₁₁": 347, "elastic constant C₁₂": 122, "elastic constant C₁₃": 91.9, "elastic constant C₃₃": 396, "elastic constant C₄₄": 96.2, "elastic constant C₆₆": 112}, "minus_measured": {"bulk modulus": -21, "isotropic shear modulus": -11, "isotropic Poisson's ratio": -0.002, "elastic constant C₁₁": -43, "elastic constant C₁₂": -23, "elastic constant C₁₃": -14.1, "elastic constant C₃₃": -2, "elastic constant C₄₄": -8.8, "elastic constant C₆₆": -11}}, {"method": "r²SCAN+D3", "program": "our DFT code", "structure_from": "r²SCAN+D3", "calculation": "small strains", "values": {"bulk modulus": 201, "isotropic shear modulus": 115, "isotropic Poisson's ratio": 0.26, "elastic constant C₁₁": 368, "elastic constant C₁₂": 137, "elastic constant C₁₃": 98.3, "elastic constant C₃₃": 406, "elastic constant C₄₄": 98.2, "elastic constant C₆₆": 116}, "minus_measured": {"bulk modulus": -9, "isotropic shear modulus": -8, "isotropic Poisson's ratio": 0.005, "elastic constant C₁₁": -22, "elastic constant C₁₂": -8, "elastic constant C₁₃": -7.7, "elastic constant C₃₃": 8, "elastic constant C₄₄": -6.8, "elastic constant C₆₆": -7}, "vCPU_hours": 0.048, "longest_run": "Our DFT code, r²SCAN+D3 relaxation in a fixed cell for the elastic constants (4 atoms, 486 k-points, 3 steps): 16 s on 4 vCPUs (Intel Xeon)"}, {"method": "r²SCAN+D4", "program": "our DFT code", "structure_from": "r²SCAN+D4", "calculation": "small strains", "values": {"bulk modulus": 202, "isotropic shear modulus": 115, "isotropic Poisson's ratio": 0.26, "elastic constant C₁₁": 369, "elastic constant C₁₂": 137, "elastic constant C₁₃": 98.4, "elastic constant C₃₃": 408, "elastic constant C₄₄": 98.6, "elastic constant C₆₆": 116}, "minus_measured": {"bulk modulus": -8, "isotropic shear modulus": -8, "isotropic Poisson's ratio": 0.005, "elastic constant C₁₁": -21, "elastic constant C₁₂": -8, "elastic constant C₁₃": -7.6, "elastic constant C₃₃": 10, "elastic constant C₄₄": -6.4, "elastic constant C₆₆": -7}, "vCPU_hours": 0.064, "longest_run": "Our DFT code, r²SCAN+D4 relaxation in a fixed cell for the elastic constants (4 atoms, 486 k-points, 3 steps): 18 s on 4 vCPUs (Intel Xeon)"}, {"method": "r²SCAN+rVV10", "program": "our DFT code", "structure_from": "r²SCAN+rVV10", "calculation": "small strains", "values": {"bulk modulus": 201, "isotropic shear modulus": 114, "isotropic Poisson's ratio": 0.261, "elastic constant C₁₁": 366, "elastic constant C₁₂": 137, "elastic constant C₁₃": 98.5, "elastic constant C₃₃": 405, "elastic constant C₄₄": 97.3, "elastic constant C₆₆": 114}, "minus_measured": {"bulk modulus": -9, "isotropic shear modulus": -9, "isotropic Poisson's ratio": 0.006, "elastic constant C₁₁": -24, "elastic constant C₁₂": -8, "elastic constant C₁₃": -7.5, "elastic constant C₃₃": 7, "elastic constant C₄₄": -7.7, "elastic constant C₆₆": -9}, "vCPU_hours": 0.11, "longest_run": "Our DFT code, r²SCAN+rVV10 relaxation in a fixed cell for the elastic constants (4 atoms, 486 k-points, 3 steps): 42 s on 4 vCPUs (Intel Xeon)"}, {"method": "r²SCAN, Reuss's bound at 300 K", "program": "Our DFT code; the learned potential PET-OMAD; the learned potential PET-MAD; the learned potential PET-OMat", "structure_from": "r²SCAN", "calculation": "quasi-harmonic phonons", "notes": ["Learned potentials only chose its wavevectors and screened its stability."], "values": {"bulk modulus": 191}, "details": {"bulk modulus": "and 197.0 at 0 K without vibrations"}, "minus_measured": {"bulk modulus": -19}, "vCPU_hours": 2.1, "longest_run": "Our DFT code, r²SCAN single point (16 atoms, 140 k-points): 32 s on 16 vCPUs (Intel Xeon)"}, {"method": "SCAN", "program": "VASP 6.6.1", "structure_from": "SCAN", "calculation": "small strains", "values": {"bulk modulus": 203, "isotropic shear modulus": 118, "isotropic Poisson's ratio": 0.257, "elastic constant C₁₁": 373, "elastic constant C₁₂": 142, "elastic constant C₁₃": 94.9, "elastic constant C₃₃": 419, "elastic constant C₄₄": 102, "elastic constant C₆₆": 115}, "minus_measured": {"bulk modulus": -7, "isotropic shear modulus": -5, "isotropic Poisson's ratio": 0.002, "elastic constant C₁₁": -17, "elastic constant C₁₂": -3, "elastic constant C₁₃": -11.1, "elastic constant C₃₃": 21, "elastic constant C₄₄": -3, "elastic constant C₆₆": -8}}], "hybrid functionals": [{"method": "B3LYP", "program": "our DFT code", "structure_from": "B3LYP", "calculation": "small strains in a hybrid", "notes": ["Our DFT code strained the relaxed crystal in B3LYP. Its stresses are corrected for a coarse k-mesh by runs of r²SCAN."], "values": {"bulk modulus": 183, "isotropic shear modulus": 117, "isotropic Poisson's ratio": 0.237, "elastic constant C₁₁": 354, "elastic constant C₁₂": 116, "elastic constant C₁₃": 80.9, "elastic constant C₃₃": 387, "elastic constant C₄₄": 101, "elastic constant C₆₆": 118}, "minus_measured": {"bulk modulus": -27, "isotropic shear modulus": -6, "isotropic Poisson's ratio": -0.018, "elastic constant C₁₁": -36, "elastic constant C₁₂": -29, "elastic constant C₁₃": -25.1, "elastic constant C₃₃": -11, "elastic constant C₄₄": -4, "elastic constant C₆₆": -5}, "vCPU_hours": 0.6, "longest_run": "Our DFT code, B3LYP relaxation in a fixed cell for the elastic constants (4 atoms, 144 k-points, 3 steps): 51 s on 16 vCPUs (AMD EPYC)"}, {"method": "HSE06", "program": "our DFT code", "structure_from": "HSE06", "calculation": "small strains in HSE06", "notes": ["Our DFT code strained the relaxed crystal in HSE06. Its stresses are corrected for a coarse k-mesh by runs of r²SCAN."], "values": {"bulk modulus": 199, "isotropic shear modulus": 116, "isotropic Poisson's ratio": 0.256, "elastic constant C₁₁": 367, "elastic constant C₁₂": 133, "elastic constant C₁₃": 96.9, "elastic constant C₃₃": 401, "elastic constant C₄₄": 100, "elastic constant C₆₆": 117}, "minus_measured": {"bulk modulus": -11, "isotropic shear modulus": -7, "isotropic Poisson's ratio": 0.001, "elastic constant C₁₁": -23, "elastic constant C₁₂": -12, "elastic constant C₁₃": -9.1, "elastic constant C₃₃": 3, "elastic constant C₄₄": -5, "elastic constant C₆₆": -6}, "vCPU_hours": 1.2, "longest_run": "Our DFT code, HSE06 relaxation in a fixed cell for the elastic constants (4 atoms, 144 k-points, 3 steps): 1.8 min on 16 vCPUs (Intel Xeon)"}, {"method": "HSE06+D3", "program": "our DFT code", "structure_from": "HSE06+D3", "calculation": "small strains in HSE06", "notes": ["Our DFT code strained the relaxed crystal in HSE06+D3. Its stresses are corrected for a coarse k-mesh by runs of r²SCAN+rVV10."], "values": {"bulk modulus": 209, "isotropic shear modulus": 116, "isotropic Poisson's ratio": 0.265, "elastic constant C₁₁": 378, "elastic constant C₁₂": 144, "elastic constant C₁₃": 105, "elastic constant C₃₃": 414, "elastic constant C₄₄": 100, "elastic constant C₆₆": 117}, "minus_measured": {"bulk modulus": -1, "isotropic shear modulus": -7, "isotropic Poisson's ratio": 0.01, "elastic constant C₁₁": -12, "elastic constant C₁₂": -1, "elastic constant C₁₃": -1, "elastic constant C₃₃": 16, "elastic constant C₄₄": -5, "elastic constant C₆₆": -6}, "vCPU_hours": 0.33, "longest_run": "Our DFT code, r²SCAN+rVV10 relaxation in a fixed cell for the elastic constants (4 atoms, 486 k-points, 3 steps): 23 s on 4 vCPUs (Intel Xeon)"}, {"method": "HSEsol", "program": "our DFT code", "structure_from": "HSEsol", "calculation": "small strains in a hybrid", "notes": ["Our DFT code strained the relaxed crystal in HSEsol. Its stresses are corrected for a coarse k-mesh by runs of r²SCAN."], "values": {"bulk modulus": 210, "isotropic shear modulus": 119, "isotropic Poisson's ratio": 0.262, "elastic constant C₁₁": 383, "elastic constant C₁₂": 144, "elastic constant C₁₃": 105, "elastic constant C₃₃": 420, "elastic constant C₄₄": 102, "elastic constant C₆₆": 120}, "minus_measured": {"bulk modulus": 0, "isotropic shear modulus": -4, "isotropic Poisson's ratio": 0.007, "elastic constant C₁₁": -7, "elastic constant C₁₂": -1, "elastic constant C₁₃": -1, "elastic constant C₃₃": 22, "elastic constant C₄₄": -3, "elastic constant C₆₆": -3}, "vCPU_hours": 0.45, "longest_run": "Our DFT code, HSEsol relaxation in a fixed cell for the elastic constants (4 atoms, 144 k-points, 3 steps): 26 s on 16 vCPUs (AMD EPYC)"}, {"method": "PBE0", "program": "our DFT code", "structure_from": "PBE0", "calculation": "small strains in a hybrid", "notes": ["Our DFT code strained the relaxed crystal in PBE0. Its stresses are corrected for a coarse k-mesh by runs of r²SCAN."], "values": {"bulk modulus": 200, "isotropic shear modulus": 117, "isotropic Poisson's ratio": 0.256, "elastic constant C₁₁": 369, "elastic constant C₁₂": 134, "elastic constant C₁₃": 97.4, "elastic constant C₃₃": 403, "elastic constant C₄₄": 101, "elastic constant C₆₆": 118}, "minus_measured": {"bulk modulus": -10, "isotropic shear modulus": -6, "isotropic Poisson's ratio": 0.001, "elastic constant C₁₁": -21, "elastic constant C₁₂": -11, "elastic constant C₁₃": -8.6, "elastic constant C₃₃": 5, "elastic constant C₄₄": -4, "elastic constant C₆₆": -5}, "vCPU_hours": 0.63, "longest_run": "Our DFT code, PBE0 relaxation in a fixed cell for the elastic constants (4 atoms, 144 k-points, 3 steps): 41 s on 16 vCPUs (AMD EPYC)"}, {"method": "r²SCAN0", "program": "our DFT code", "structure_from": "r²SCAN0", "calculation": "small strains in a hybrid", "notes": ["Our DFT code strained the relaxed crystal in r²SCAN0. Its stresses are corrected for a coarse k-mesh by runs of r²SCAN."], "values": {"bulk modulus": 214, "isotropic shear modulus": 123, "isotropic Poisson's ratio": 0.259, "elastic constant C₁₁": 392, "elastic constant C₁₂": 145, "elastic constant C₁₃": 106, "elastic constant C₃₃": 428, "elastic constant C₄₄": 106, "elastic constant C₆₆": 123}, "minus_measured": {"bulk modulus": 4, "isotropic shear modulus": 0, "isotropic Poisson's ratio": 0.004, "elastic constant C₁₁": 2, "elastic constant C₁₂": 0, "elastic constant C₁₃": 0, "elastic constant C₃₃": 30, "elastic constant C₄₄": 1, "elastic constant C₆₆": 0}, "vCPU_hours": 0.74, "longest_run": "Our DFT code, r²SCAN0 relaxation in a fixed cell for the elastic constants (4 atoms, 144 k-points, 3 steps): 45 s on 16 vCPUs (AMD EPYC)"}, {"method": "r²SCANh", "program": "our DFT code", "structure_from": "r²SCANh", "calculation": "small strains in a hybrid", "notes": ["Our DFT code strained the relaxed crystal in r²SCANh. Its stresses are corrected for a coarse k-mesh by runs of r²SCAN."], "values": {"bulk modulus": 204, "isotropic shear modulus": 117, "isotropic Poisson's ratio": 0.258, "elastic constant C₁₁": 375, "elastic constant C₁₂": 138, "elastic constant C₁₃": 99.9, "elastic constant C₃₃": 411, "elastic constant C₄₄": 101, "elastic constant C₆₆": 118}, "minus_measured": {"bulk modulus": -6, "isotropic shear modulus": -6, "isotropic Poisson's ratio": 0.003, "elastic constant C₁₁": -15, "elastic constant C₁₂": -7, "elastic constant C₁₃": -6.1, "elastic constant C₃₃": 13, "elastic constant C₄₄": -4, "elastic constant C₆₆": -5}, "vCPU_hours": 0.6, "longest_run": "Our DFT code, r²SCANh relaxation in a fixed cell for the elastic constants (4 atoms, 144 k-points, 2 steps): 39 s on 16 vCPUs (Intel Xeon)"}], "the RPA": [{"method": "RPA", "program": "VASP 6.6.1; our DFT code", "structure_from": "r²SCAN", "calculation": "the RPA on the bulk modulus", "uncertainty_of_the_calculation": {"bulk modulus": 7}, "values": {"bulk modulus": 196}, "minus_measured": {"bulk modulus": -14}}], "quantum Monte Carlo and coupled clusters": [{"method": "AFQMC, under hydrostatic pressure", "program": "Our DFT code; VASP 6.6.1", "structure_from": "r²SCAN", "calculation": "AFQMC on the volume", "qualified_as": {"bulk modulus": "in a supercell of 12 atoms, carried to the infinite crystal by the RPA"}, "uncertainty_of_the_calculation": {"bulk modulus": 13}, "values": {"bulk modulus": 196}, "minus_measured": {"bulk modulus": -14}, "notes_on_the_results": {"notes": ["Our DFT code calculated the energy by auxiliary-field quantum Monte Carlo (AFQMC) at 10.29, 11.37 and 12.57 Å³ per atom, in a supercell of 12 atoms at one k-point, with a basis made from PBEsol's orbitals. VASP carried it to the infinite crystal by the random-phase approximation (RPA) on Hartree–Fock orbitals. The cell's shape changes as it does under a slight pressure in r²SCAN."]}}]}}